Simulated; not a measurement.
{"formula": "Eu3Fe5O12", "space_group": "Ia-3d", "property": "cell", "units": {"volume": "Å³ per atom", "a": "Å"}, "notes": ["The measured volume is a single paper's, mostly at room temperature, and other papers' can differ from it by 1 or 2%.", "A calculated cell leaves out zero-point and thermal expansion, unless its method names them.", "The starting structure is a measured one from the Crystallography Open Database, with 80 atoms in the primitive cell.", "The ground states with a U are in r²SCAN+U (U = 2.5 eV on Fe) and PBE+U (U = 3.5 eV on Fe).", "Each ground state has the lowest of a few collinear magnetic orders, which needn't be the real crystal's.", "A method without structure_from relaxed the crystal itself. Its time sums all of its runs on this crystal, with any search of magnetic orders. A method with structure_from starts from that ground state, whose runs its time leaves out, and so does one with relaxed_again_from, which then relaxes the crystal by its own method. Runs on elements and free atoms, which many crystals share, are mostly left out too. Machines differ, so like runs' times can differ severalfold. K-points are counted before symmetry."], "notes_on_several_methods": [{"methods": ["LDA", "BLYP", "PBE", "PBEsol", "revPBE", "RPBE", "PBE+D3", "revPBE+D3"], "note": "The ground state's runs didn't search the filling of the open d or f shell, so a state of lower energy, perhaps with a gap, may have been missed."}, {"methods": ["r²SCAN", "r²SCAN+D3", "r²SCAN+D4", "r²SCAN+rVV10", "r²SCAN+U"], "note": "r²SCAN puts Eu's filled 4f levels too high, which narrows the gap of a compound of divalent Eu or closes it, and its volume can be 5% too small. It also binds trivalent Eu too weakly, by about 0.6 eV for each Eu atom beyond its usual error, in our test against measurement."}], "measured": [{"quantity": "volume", "value": 12.2, "conditions": "at an unlisted temperature", "source": "Izvestiya Akademii Nauk SSSR, Neorganicheskie Materialy 9, 809, 1973; COD 1525933"}, {"quantity": "a", "value": 12.497, "conditions": "at an unlisted temperature", "source": "Izvestiya Akademii Nauk SSSR, Neorganicheskie Materialy 9, 809, 1973; COD 1525933"}], "calculated": {"the local density approximation": [{"method": "LDA", "program": "our DFT code", "values": {"volume": 11.13, "a": 12.122}, "minus_measured": {"volume": -1.07, "a": -0.375}, "volume_above_measured_percent": -8.7, "magnetic_order": "ferrimagnetic", "vCPU_hours": 117, "longest_run": "Our DFT code, LDA single point (80 atoms, 3×3×3 k-mesh, spin-polarised, light settings): 29 min on 32 vCPUs (AMD EPYC)"}], "GGAs": [{"method": "BLYP", "program": "our DFT code", "values": {"volume": 12.82, "a": 12.707}, "minus_measured": {"volume": 0.62, "a": 0.21}, "volume_above_measured_percent": 5.1, "magnetic_order": "ferrimagnetic, undecided", "vCPU_hours": 98, "longest_run": "Our DFT code, BLYP single point (80 atoms, 3×3×3 k-mesh, spin-polarised, light settings): 32 min on 32 vCPUs (AMD EPYC)"}, {"method": "PBE", "program": "our DFT code", "values": {"volume": 12.31, "a": 12.535}, "minus_measured": {"volume": 0.11, "a": 0.038}, "volume_above_measured_percent": 0.9, "magnetic_order": "ferrimagnetic, undecided", "vCPU_hours": 97, "longest_run": "Our DFT code, PBE single point (80 atoms, 3×3×3 k-mesh, spin-polarised, light settings): 49 min on 32 vCPUs (AMD EPYC)"}, {"method": "PBEsol", "program": "our DFT code", "notes": ["PBEsol puts Eu's filled 4f levels too high, which narrows the gap of a compound of divalent Eu or closes it, and its volume can be 10% too small."], "values": {"volume": 11.7, "a": 12.323}, "minus_measured": {"volume": -0.5, "a": -0.174}, "volume_above_measured_percent": -4.1, "magnetic_order": "ferrimagnetic", "vCPU_hours": 51, "longest_run": "Our DFT code, PBEsol relaxation (80 atoms, 4×4×4 k-mesh, spin-polarised, 8 steps): 19 min on 16 vCPUs (AMD EPYC)"}, {"method": "revPBE", "program": "our DFT code", "values": {"volume": 12.71, "a": 12.671}, "minus_measured": {"volume": 0.51, "a": 0.174}, "volume_above_measured_percent": 4.2, "magnetic_order": "ferrimagnetic, undecided", "vCPU_hours": 161, "longest_run": "Our DFT code, revPBE single point (80 atoms, 3×3×3 k-mesh, spin-polarised, light settings): 2.3 h on 32 vCPUs (AMD EPYC)"}, {"method": "RPBE", "program": "our DFT code", "values": {"volume": 12.84, "a": 12.712}, "minus_measured": {"volume": 0.64, "a": 0.215}, "volume_above_measured_percent": 5.3, "magnetic_order": "ferrimagnetic, undecided", "vCPU_hours": 32, "longest_run": "Our DFT code, RPBE single point (80 atoms, 3×3×3 k-mesh, spin-polarised, light settings): 3.9 min on 16 vCPUs (Intel Xeon)"}], "GGAs with dispersion forces": [{"method": "PBE+D3", "program": "our DFT code", "values": {"volume": 12.07, "a": 12.453}, "minus_measured": {"volume": -0.13, "a": -0.044}, "volume_above_measured_percent": -1.0, "magnetic_order": "ferrimagnetic", "vCPU_hours": 108, "longest_run": "Our DFT code, PBE+D3 single point (80 atoms, 3×3×3 k-mesh, spin-polarised, light settings): 80 min on 32 vCPUs (AMD EPYC)"}, {"method": "revPBE+D3", "program": "our DFT code", "values": {"volume": 12.17, "a": 12.489}, "minus_measured": {"volume": -0.03, "a": -0.008}, "volume_above_measured_percent": -0.2, "magnetic_order": "ferrimagnetic, undecided", "vCPU_hours": 76, "longest_run": "Our DFT code, revPBE+D3 single point (80 atoms, 3×3×3 k-mesh, spin-polarised, light settings): 24 min on 32 vCPUs (AMD EPYC)"}], "meta-GGAs": [{"method": "r²SCAN", "program": "our DFT code", "values": {"volume": 12.15, "a": 12.479}, "minus_measured": {"volume": -0.05, "a": -0.018}, "volume_above_measured_percent": -0.4, "magnetic_order": "ferrimagnetic", "vCPU_hours": 37, "longest_run": "Our DFT code, r²SCAN relaxation (80 atoms, 3×3×3 k-mesh, spin-polarised, 6 steps): 2.9 min on 16 vCPUs (AMD EPYC)"}, {"method": "r²SCAN+D3", "program": "our DFT code", "values": {"volume": 12.05, "a": 12.447}, "minus_measured": {"volume": -0.15, "a": -0.05}, "volume_above_measured_percent": -1.2, "magnetic_order": "ferrimagnetic", "vCPU_hours": 37, "longest_run": "Our DFT code, r²SCAN+D3 single point (80 atoms, 3×3×3 k-mesh, spin-polarised, light settings): 5.1 min on 16 vCPUs (Intel Xeon)"}, {"method": "r²SCAN+D4", "program": "our DFT code", "values": {"volume": 12.06, "a": 12.449}, "minus_measured": {"volume": -0.14, "a": -0.048}, "volume_above_measured_percent": -1.2, "magnetic_order": "ferrimagnetic", "vCPU_hours": 37, "longest_run": "Our DFT code, r²SCAN+D4 single point (80 atoms, 3×3×3 k-mesh, spin-polarised, light settings): 4.3 min on 16 vCPUs (Intel Xeon)"}, {"method": "r²SCAN+rVV10", "program": "our DFT code", "values": {"volume": 12.02, "a": 12.436}, "minus_measured": {"volume": -0.18, "a": -0.061}, "volume_above_measured_percent": -1.5, "magnetic_order": "ferrimagnetic", "vCPU_hours": 36, "longest_run": "Our DFT code, r²SCAN+rVV10 single point (80 atoms, 3×3×3 k-mesh, spin-polarised, light settings): 3.4 min on 16 vCPUs (AMD EPYC)"}], "functionals with a Hubbard U": [{"method": "PBE+U", "program": "our DFT code", "values": {"volume": 12.6, "a": 12.632}, "minus_measured": {"volume": 0.4, "a": 0.135}, "volume_above_measured_percent": 3.3, "magnetic_order": "ferrimagnetic", "vCPU_hours": 34, "longest_run": "Our DFT code, PBE+U search for the lowest filling of the orbitals (80 atoms, 2×2×2 k-mesh, spin-polarised, light settings): 10 min on 4 vCPUs (Intel Xeon)"}, {"method": "r²SCAN+U", "program": "our DFT code", "values": {"volume": 12.26, "a": 12.519}, "minus_measured": {"volume": 0.06, "a": 0.022}, "volume_above_measured_percent": 0.5, "magnetic_order": "ferrimagnetic", "vCPU_hours": 41, "longest_run": "Our DFT code, r²SCAN+U single point (80 atoms, 3×3×3 k-mesh, spin-polarised, light settings): 6.1 min on 16 vCPUs (Intel Xeon)"}], "hybrid functionals": [{"method": "B3LYP", "program": "our DFT code", "values": {"volume": 12.48, "a": 12.593}, "minus_measured": {"volume": 0.28, "a": 0.096}, "volume_above_measured_percent": 2.3, "magnetic_order": "ferrimagnetic, undecided", "vCPU_hours": 73, "longest_run": "Our DFT code, PBEsol+U search for the lowest filling of the orbitals (80 atoms, 2×2×2 k-mesh, spin-polarised, light settings): 29 min on 4 vCPUs (Intel Xeon)"}, {"method": "HSE06", "program": "our DFT code", "values": {"volume": 12.16, "a": 12.483}, "minus_measured": {"volume": -0.04, "a": -0.014}, "volume_above_measured_percent": -0.3, "magnetic_order": "ferrimagnetic, undecided", "vCPU_hours": 106, "longest_run": "Our DFT code, HSE06 single point (80 atoms, 2×2×2 k-mesh, spin-polarised): 47 min on 32 vCPUs (Intel Xeon)"}, {"method": "HSE06+D3", "program": "our DFT code", "values": {"volume": 11.92, "a": 12.402}, "minus_measured": {"volume": -0.28, "a": -0.095}, "volume_above_measured_percent": -2.3, "magnetic_order": "ferrimagnetic, undecided", "vCPU_hours": 103, "longest_run": "Our DFT code, HSE06+D3 single point (80 atoms, 2×2×2 k-mesh, spin-polarised): 40 min on 32 vCPUs (Intel Xeon)"}, {"method": "HSEsol", "program": "our DFT code", "values": {"volume": 11.83, "a": 12.37}, "minus_measured": {"volume": -0.37, "a": -0.127}, "volume_above_measured_percent": -3.0, "magnetic_order": "ferrimagnetic, undecided", "vCPU_hours": 196, "longest_run": "Our DFT code, HSEsol relaxation (80 atoms, 2×2×2 k-mesh, spin-polarised, 5 steps): 1.8 h on 32 vCPUs (Intel Xeon)"}, {"method": "PBE0", "program": "our DFT code", "values": {"volume": 12.15, "a": 12.481}, "minus_measured": {"volume": -0.05, "a": -0.016}, "volume_above_measured_percent": -0.4, "magnetic_order": "ferrimagnetic, undecided", "vCPU_hours": 70, "longest_run": "Our DFT code, PBEsol+U search for the lowest filling of the orbitals (80 atoms, 2×2×2 k-mesh, spin-polarised, light settings): 29 min on 4 vCPUs (Intel Xeon)"}, {"method": "r²SCAN0", "program": "our DFT code", "values": {"volume": 12.05, "a": 12.445}, "minus_measured": {"volume": -0.15, "a": -0.052}, "volume_above_measured_percent": -1.2, "magnetic_order": "ferrimagnetic, undecided", "vCPU_hours": 74, "longest_run": "Our DFT code, PBEsol+U search for the lowest filling of the orbitals (80 atoms, 2×2×2 k-mesh, spin-polarised, light settings): 29 min on 4 vCPUs (Intel Xeon)"}, {"method": "r²SCANh", "program": "our DFT code", "values": {"volume": 12.1, "a": 12.462}, "minus_measured": {"volume": -0.1, "a": -0.035}, "volume_above_measured_percent": -0.8, "magnetic_order": "ferrimagnetic, undecided", "vCPU_hours": 66, "longest_run": "Our DFT code, PBEsol+U search for the lowest filling of the orbitals (80 atoms, 2×2×2 k-mesh, spin-polarised, light settings): 29 min on 4 vCPUs (Intel Xeon)"}]}, "without_a_value": [{"methods": ["AM05 in VASP", "BEEF-vdW in VASP", "vdW-DF2 in VASP", "rev-vdW-DF2 in VASP", "optB88-vdW in VASP", "vdW-DF-cx in VASP", "vdW-DF3-opt2 in VASP", "rVV10 in VASP", "LAK in VASP", "r²SCAN in VASP"], "why": "It gave no result. It was stopped before it finished."}, {"methods": ["optB86b-vdW in VASP"]}, {"methods": ["SCAN in VASP"], "why": "Our set-up doesn't run it."}, {"methods": ["revTPSS in VASP"], "why": "Our set-up doesn't run it."}, {"methods": ["MS2 in VASP"], "why": "Our set-up doesn't run it."}, {"methods": ["OFR2 in VASP"], "why": "Our set-up doesn't run it."}]}